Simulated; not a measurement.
{"formula": "BaS", "space_group": "Fm-3m", "property": "heat capacity and entropy", "units": {"heat capacity": "J/(K·mol of atoms)", "standard entropy": "J/(K·mol of atoms)"}, "notes": ["A measured heat capacity is at constant pressure, and so tends to lie above one at constant volume. It also includes any share of the spins and of the conduction electrons.", "A measured entropy includes any share of the spins and of the conduction electrons, and what expansion adds, which a value at a fixed volume leaves out.", "The starting structure is a measured one from the Crystallography Open Database, with 2 atoms in the primitive cell.", "A method without structure_from relaxed the crystal itself. Its time sums all of its runs on this crystal, with any search of magnetic orders. A method with structure_from starts from that ground state, whose runs its time leaves out, and so does one with relaxed_again_from, which then relaxes the crystal by its own method. Runs on elements and free atoms, which many crystals share, are mostly left out too. Machines differ, so like runs' times can differ severalfold. K-points are counted before symmetry."], "measured": [{"quantity": "heat capacity", "value": 24.69, "conditions": "at room temperature", "source": "quoted by Wang et al., arXiv:2601.11899, 2026"}, {"quantity": "standard entropy", "value": 39.1, "conditions": "at 298 K, from a thermochemical table", "source": "quoted by the CRC Handbook of Chemistry and Physics, 2000"}], "calculated": {"learned potentials": [{"method": "PET-MAD, quasi-harmonic to first order, at constant pressure, on a structure that the potential relaxed and DFT didn't, at 300 K", "program": "the learned potential PET-MAD", "relaxed_again_from": "r²SCAN+rVV10", "calculation": "quasi-harmonic phonons in a learned potential", "values": {"heat capacity": 24.3}, "minus_measured": {"heat capacity": -0.4}, "vCPU_hours": 0.039, "longest_run": "The learned potential PET-MAD, relaxation, and quasi-harmonic phonons in supercells (2-atom unit cell): 25 s on 4 vCPUs (AMD EPYC)"}, {"method": "PET-OMAD, quasi-harmonic to first order, at constant pressure, on a structure that the potential relaxed and DFT didn't, at 300 K", "program": "the learned potential PET-OMAD", "relaxed_again_from": "r²SCAN+rVV10", "calculation": "quasi-harmonic phonons in a learned potential", "values": {"heat capacity": 24.6}, "minus_measured": {"heat capacity": -0.1}, "vCPU_hours": 0.036, "longest_run": "The learned potential PET-OMAD, relaxation, and quasi-harmonic phonons in supercells (2-atom unit cell): 24 s on 4 vCPUs (AMD EPYC)"}, {"method": "PET-OMat, quasi-harmonic to first order, at constant pressure, on a structure that the potential relaxed and DFT didn't, at 300 K", "program": "the learned potential PET-OMat", "relaxed_again_from": "r²SCAN+rVV10", "calculation": "quasi-harmonic phonons in a learned potential", "values": {"heat capacity": 24.6}, "minus_measured": {"heat capacity": -0.1}, "vCPU_hours": 0.041, "longest_run": "The learned potential PET-OMat, relaxation, and quasi-harmonic phonons in supercells (2-atom unit cell): 28 s on 4 vCPUs (AMD EPYC)"}], "GGAs": [{"method": "PBEsol, quasi-harmonic to first order, at constant pressure, with the electrons' part, if any, at 300 K, on the crystal relaxed again in that", "program": "The DFT code; the learned potential PET-OMAD; the learned potential PET-MAD; the learned potential PET-OMat", "relaxed_again_from": "r²SCAN+rVV10", "calculation": "quasi-harmonic phonons", "notes": ["Learned potentials only chose its wavevectors and screened its stability."], "values": {"heat capacity": 24.4}, "minus_measured": {"heat capacity": -0.3}, "vCPU_hours": 0.34, "longest_run": "PBEsol single point (8 atoms, 112 k-points): 26 s on 4 vCPUs (Intel Xeon)"}], "meta-GGAs": [{"method": "r²SCAN+rVV10, quasi-harmonic to first order, at constant pressure, with the electrons' part, if any, at 300 K", "program": "The DFT code; the learned potential PET-OMAD; the learned potential PET-MAD; the learned potential PET-OMat", "structure_from": "r²SCAN+rVV10", "calculation": "quasi-harmonic phonons", "notes": ["Learned potentials only chose its wavevectors and screened its stability."], "values": {"heat capacity": 24.3}, "minus_measured": {"heat capacity": -0.4}, "vCPU_hours": 3.8, "longest_run": "r²SCAN+rVV10 single point (8 atoms, 72 k-points): 5.5 min on 4 vCPUs (Intel Xeon)"}]}}